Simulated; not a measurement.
{"formula": "NiS", "space_group": "R3m", "property": "cell", "units": {"volume": "Å³ per atom", "a": "Å", "c": "Å"}, "notes": ["The measured volume is a single paper's, mostly at room temperature, and other papers' can differ from it by 1 or 2%.", "A calculated cell leaves out zero-point and thermal expansion, unless its method names them.", "The starting structure is a measured one from the Crystallography Open Database, with 6 atoms in the primitive cell.", "The ground states with a U are in PBE+U (U = 6.2 eV on Ni).", "Each ground state has the lowest of a few collinear magnetic orders, which needn't be the real crystal's.", "A method without structure_from relaxed the crystal itself. Its time sums all of its runs on this crystal, with any search of magnetic orders. A method with structure_from starts from that ground state, whose runs its time leaves out, and so does one with relaxed_again_from, which then relaxes the crystal by its own method. Runs on elements and free atoms, which many crystals share, are mostly left out too. Machines differ, so like runs' times can differ severalfold. K-points are counted before symmetry."], "notes_on_several_methods": [{"methods": ["MACE-MPA-0 (a learned potential that was trained on PBE), at its own relaxed structure and not DFT's", "PET-OMat (a learned potential that was trained on PBE), at its own relaxed structure and not DFT's", "PET-OMATPES (a learned potential that was trained on r²SCAN), at its own relaxed structure and not DFT's", "LAK", "MS2", "r²SCAN", "r²SCAN+D3", "r²SCAN+D4", "r²SCAN+rVV10"], "note": "The ground state's runs didn't search the filling of the open d or f shell, so a state of lower energy, perhaps with a gap, may have been missed."}], "caution": "Some of these results are doubtful; see the notes after them.", "measured": [{"quantity": "volume", "value": 13.96, "conditions": "at an unlisted temperature", "source": "Grice and Ferguson, The Canadian Mineralogist 12, 248, 1974; COD 9004078"}, {"quantity": "a", "value": 9.607, "conditions": "at an unlisted temperature", "source": "Grice and Ferguson, The Canadian Mineralogist 12, 248, 1974; COD 9004078"}, {"quantity": "c", "value": 3.143, "conditions": "at an unlisted temperature", "source": "Grice and Ferguson, The Canadian Mineralogist 12, 248, 1974; COD 9004078"}], "calculated": {"learned potentials": [{"method": "MACE-MPA-0 (a learned potential that was trained on PBE), at its own relaxed structure and not DFT's", "program": "UPET 0.3.1; MACE 0.3.16; ASE 3.30", "calculation": "a look by learned potentials", "values": {"volume": 13.94}, "minus_measured": {"volume": -0.02}, "vCPU_hours": 0.51, "longest_run": "The learned potentials MACE-MPA-0, PET-MAD, PET-OMat and PET-OMATPES, relaxation in each (32 atoms): 1.9 min on 4 vCPUs (AMD EPYC)", "time_is_shared_with": ["PET-OMATPES", "PET-OMat"]}, {"method": "PET-OMat (a learned potential that was trained on PBE), at its own relaxed structure and not DFT's", "program": "UPET 0.3.1; MACE 0.3.16; ASE 3.30", "calculation": "a look by learned potentials", "values": {"volume": 13.77}, "minus_measured": {"volume": -0.19}, "vCPU_hours": 0.51, "longest_run": "The learned potentials MACE-MPA-0, PET-MAD, PET-OMat and PET-OMATPES, relaxation in each (32 atoms): 1.9 min on 4 vCPUs (AMD EPYC)", "time_is_shared_with": ["PET-OMATPES", "MACE-MPA-0"]}, {"method": "PET-OMATPES (a learned potential that was trained on r²SCAN), at its own relaxed structure and not DFT's", "program": "UPET 0.3.1; MACE 0.3.16; ASE 3.30", "calculation": "a look by learned potentials", "values": {"volume": 13.63}, "minus_measured": {"volume": -0.33}, "vCPU_hours": 0.51, "longest_run": "The learned potentials MACE-MPA-0, PET-MAD, PET-OMat and PET-OMATPES, relaxation in each (32 atoms): 1.9 min on 4 vCPUs (AMD EPYC)", "time_is_shared_with": ["PET-OMat", "MACE-MPA-0"]}], "the local density approximation": [{"method": "LDA", "program": "our DFT code", "values": {"volume": 12.81, "a": 9.311, "c": 3.072}, "minus_measured": {"volume": -1.15, "a": -0.296, "c": -0.071}, "volume_above_measured_percent": -8.2, "magnetic_order": "none", "vCPU_hours": 0.15, "longest_run": "Our DFT code, LDA single point (12 atoms, 216 k-points, spin-polarised, light settings): 17 s on 4 vCPUs (AMD EPYC)"}], "GGAs": [{"method": "AM05", "program": "VASP 6.6.1", "values": {"volume": 13.17, "a": 9.409, "c": 3.092}, "minus_measured": {"volume": -0.79, "a": -0.198, "c": -0.051}, "volume_above_measured_percent": -5.6, "magnetic_order": "none"}, {"method": "BLYP", "program": "our DFT code", "values": {"volume": 14.91, "a": 9.797, "c": 3.229}, "minus_measured": {"volume": 0.95, "a": 0.19, "c": 0.086}, "volume_above_measured_percent": 6.8, "magnetic_order": "none", "vCPU_hours": 0.16, "longest_run": "Our DFT code, BLYP single point (12 atoms, 216 k-points, spin-polarised, light settings): 20 s on 4 vCPUs (AMD EPYC)"}, {"method": "PBE", "program": "VASP 6.6.1", "values": {"volume": 13.91, "a": 9.589, "c": 3.143}, "minus_measured": {"volume": -0.05, "a": -0.018, "c": 0.0}, "volume_above_measured_percent": -0.4, "magnetic_order": "none"}, {"method": "PBE", "program": "our DFT code", "values": {"volume": 13.86, "a": 9.571, "c": 3.145}, "minus_measured": {"volume": -0.1, "a": -0.036, "c": 0.002}, "volume_above_measured_percent": -0.7, "magnetic_order": "none", "vCPU_hours": 0.16, "longest_run": "Our DFT code, PBE single point (12 atoms, 216 k-points, spin-polarised, light settings): 23 s on 4 vCPUs (AMD EPYC)"}, {"method": "PBEsol", "program": "our DFT code", "values": {"volume": 13.18, "a": 9.405, "c": 3.097}, "minus_measured": {"volume": -0.78, "a": -0.202, "c": -0.046}, "volume_above_measured_percent": -5.6, "magnetic_order": "none", "vCPU_hours": 0.14, "longest_run": "Our DFT code, PBEsol single point with band energies (6 atoms, 686 k-points, bands at 333 k-points): 20 s on 4 vCPUs (AMD EPYC)"}, {"method": "PBEsol", "program": "VASP 6.6.1", "values": {"volume": 13.22, "a": 9.416, "c": 3.098}, "minus_measured": {"volume": -0.74, "a": -0.191, "c": -0.045}, "volume_above_measured_percent": -5.3, "magnetic_order": "none"}, {"method": "revPBE", "program": "our DFT code", "values": {"volume": 14.17, "a": 9.646, "c": 3.164}, "minus_measured": {"volume": 0.21, "a": 0.039, "c": 0.021}, "volume_above_measured_percent": 1.5, "magnetic_order": "none", "vCPU_hours": 0.16, "longest_run": "Our DFT code, revPBE single point (12 atoms, 216 k-points, spin-polarised, light settings): 19 s on 4 vCPUs (AMD EPYC)"}, {"method": "RPBE", "program": "our DFT code", "values": {"volume": 14.29, "a": 9.676, "c": 3.172}, "minus_measured": {"volume": 0.33, "a": 0.069, "c": 0.029}, "volume_above_measured_percent": 2.4, "magnetic_order": "none", "vCPU_hours": 0.17, "longest_run": "Our DFT code, RPBE single point (12 atoms, 216 k-points, spin-polarised, light settings): 23 s on 4 vCPUs (AMD EPYC)"}], "GGAs with dispersion forces": [{"method": "BEEF-vdW", "program": "VASP 6.6.1", "values": {"volume": 14.2, "a": 9.655, "c": 3.167}, "minus_measured": {"volume": 0.24, "a": 0.048, "c": 0.024}, "volume_above_measured_percent": 1.8, "magnetic_order": "none"}, {"method": "optB86b-vdW", "program": "VASP 6.6.1", "values": {"volume": 13.63, "a": 9.509, "c": 3.133}, "minus_measured": {"volume": -0.33, "a": -0.098, "c": -0.01}, "volume_above_measured_percent": -2.3, "magnetic_order": "none"}, {"method": "optB88-vdW", "program": "VASP 6.6.1", "values": {"volume": 13.99, "a": 9.59, "c": 3.162}, "minus_measured": {"volume": 0.03, "a": -0.017, "c": 0.019}, "volume_above_measured_percent": 0.2, "magnetic_order": "none"}, {"method": "PBE+D3", "program": "our DFT code", "caution": "Some of these results are doubtful; see the notes after them.", "values": {"volume": 13.39, "a": 9.457, "c": 3.111}, "minus_measured": {"volume": -0.57, "a": -0.15, "c": -0.032}, "volume_above_measured_percent": -4.1, "magnetic_order": "none", "vCPU_hours": 0.14, "longest_run": "Our DFT code, PBE+D3 single point (12 atoms, 216 k-points, spin-polarised, light settings): 22 s on 4 vCPUs (AMD EPYC)"}, {"method": "rev-vdW-DF2", "program": "VASP 6.6.1", "values": {"volume": 13.68, "a": 9.519, "c": 3.138}, "minus_measured": {"volume": -0.28, "a": -0.088, "c": -0.005}, "volume_above_measured_percent": -2.0, "magnetic_order": "none"}, {"method": "revPBE+D3", "program": "our DFT code", "caution": "Some of these results are doubtful; see the notes after them.", "values": {"volume": 13.2, "a": 9.413, "c": 3.097}, "minus_measured": {"volume": -0.76, "a": -0.194, "c": -0.046}, "volume_above_measured_percent": -5.4, "magnetic_order": "none", "vCPU_hours": 0.14, "longest_run": "Our DFT code, revPBE+D3 single point with band energies (6 atoms, 686 k-points, bands at 333 k-points): 20 s on 4 vCPUs (AMD EPYC)"}, {"method": "rVV10", "program": "VASP 6.6.1", "values": {"volume": 14.31, "a": 9.66, "c": 3.187}, "minus_measured": {"volume": 0.35, "a": 0.053, "c": 0.044}, "volume_above_measured_percent": 2.5, "magnetic_order": "none"}, {"method": "vdW-DF-cx", "program": "VASP 6.6.1", "values": {"volume": 13.38, "a": 9.451, "c": 3.114}, "minus_measured": {"volume": -0.58, "a": -0.156, "c": -0.029}, "volume_above_measured_percent": -4.1, "magnetic_order": "none"}, {"method": "vdW-DF2", "program": "VASP 6.6.1", "values": {"volume": 15.52, "a": 9.919, "c": 3.28}, "minus_measured": {"volume": 1.56, "a": 0.312, "c": 0.137}, "volume_above_measured_percent": 11.2, "magnetic_order": "none"}, {"method": "vdW-DF3-opt2", "program": "VASP 6.6.1", "values": {"volume": 13.61, "a": 9.502, "c": 3.133}, "minus_measured": {"volume": -0.35, "a": -0.105, "c": -0.01}, "volume_above_measured_percent": -2.5, "magnetic_order": "none"}], "meta-GGAs": [{"method": "LAK", "program": "VASP 6.6.1", "values": {"volume": 15.33, "a": 9.951, "c": 3.218}, "minus_measured": {"volume": 1.37, "a": 0.344, "c": 0.075}, "volume_above_measured_percent": 9.9, "magnetic_order": "antiferromagnetic"}, {"method": "MS2", "program": "VASP 6.6.1", "notes": ["In our tests on magnetic metals, MS2's runs in VASP on one structure settled in states up to 0.17 eV per atom apart."], "values": {"volume": 14.24, "a": 9.678, "c": 3.159}, "minus_measured": {"volume": 0.28, "a": 0.071, "c": 0.016}, "volume_above_measured_percent": 2.0, "magnetic_order": "antiferromagnetic"}, {"method": "OFR2", "program": "VASP 6.6.1", "values": {"volume": 13.47, "a": 9.469, "c": 3.122}, "minus_measured": {"volume": -0.49, "a": -0.138, "c": -0.021}, "volume_above_measured_percent": -3.5, "magnetic_order": "none"}, {"method": "revTPSS", "program": "VASP 6.6.1", "values": {"volume": 13.41, "a": 9.473, "c": 3.107}, "minus_measured": {"volume": -0.55, "a": -0.134, "c": -0.036}, "volume_above_measured_percent": -3.9, "magnetic_order": "none"}, {"method": "r²SCAN", "program": "our DFT code", "values": {"volume": 13.87, "a": 9.562, "c": 3.153}, "minus_measured": {"volume": -0.09, "a": -0.045, "c": 0.01}, "volume_above_measured_percent": -0.6, "magnetic_order": "antiferromagnetic", "vCPU_hours": 1.3, "longest_run": "Our DFT code, r²SCAN single point (12 atoms, 216 k-points, spin-polarised, light settings): 2.6 min on 16 vCPUs (Intel Xeon)"}, {"method": "r²SCAN", "program": "VASP 6.6.1", "values": {"volume": 13.95, "a": 9.58, "c": 3.16}, "minus_measured": {"volume": -0.01, "a": -0.027, "c": 0.017}, "volume_above_measured_percent": 0.0, "magnetic_order": "antiferromagnetic"}, {"method": "r²SCAN+D3", "program": "our DFT code", "caution": "Some of these results are doubtful; see the notes after them.", "values": {"volume": 13.39, "a": 9.452, "c": 3.115}, "minus_measured": {"volume": -0.57, "a": -0.155, "c": -0.028}, "volume_above_measured_percent": -4.1, "magnetic_order": "antiferromagnetic, undecided", "vCPU_hours": 0.51, "longest_run": "Our DFT code, r²SCAN+D3 single point with band energies (12 atoms, 640 k-points, bands at 164 k-points, spin-polarised): 42 s on 16 vCPUs (Intel Xeon)"}, {"method": "r²SCAN+D4", "program": "our DFT code", "values": {"volume": 13.45, "a": 9.467, "c": 3.119}, "minus_measured": {"volume": -0.51, "a": -0.14, "c": -0.024}, "volume_above_measured_percent": -3.6, "magnetic_order": "antiferromagnetic, undecided", "vCPU_hours": 0.57, "longest_run": "Our DFT code, r²SCAN+D4 single point with band energies (12 atoms, 640 k-points, bands at 164 k-points, spin-polarised): 42 s on 16 vCPUs (Intel Xeon)"}, {"method": "r²SCAN+rVV10", "program": "our DFT code", "values": {"volume": 13.45, "a": 9.465, "c": 3.12}, "minus_measured": {"volume": -0.51, "a": -0.142, "c": -0.023}, "volume_above_measured_percent": -3.6, "magnetic_order": "antiferromagnetic, undecided", "vCPU_hours": 0.55, "longest_run": "Our DFT code, r²SCAN+rVV10 single point with band energies (12 atoms, 640 k-points, bands at 164 k-points, spin-polarised): 44 s on 16 vCPUs (Intel Xeon)"}, {"method": "r²SCAN-L", "program": "VASP 6.6.1", "values": {"volume": 13.87, "a": 9.571, "c": 3.147}, "minus_measured": {"volume": -0.09, "a": -0.036, "c": 0.004}, "volume_above_measured_percent": -0.6, "magnetic_order": "none"}], "functionals with a Hubbard U": [{"method": "PBE+U", "program": "our DFT code", "values": {"volume": 17.86}, "minus_measured": {"volume": 3.9}, "volume_above_measured_percent": 28.0, "magnetic_order": "ferrimagnetic", "vCPU_hours": 4.2, "longest_run": "Our DFT code, PBE+U relaxation (6 atoms, 352 k-points, spin-polarised, 14 steps): 1.9 min on 16 vCPUs (Intel Xeon)", "notes_on_the_results": {"notes": ["Its relaxed structure has space group Cm, to within 0.1 Å."]}}], "hybrid functionals": [{"method": "B3LYP", "program": "our DFT code", "values": {"volume": 15.59, "a": 10.026, "c": 3.223}, "minus_measured": {"volume": 1.63, "a": 0.419, "c": 0.08}, "volume_above_measured_percent": 11.7, "magnetic_order": "ferrimagnetic", "vCPU_hours": 266, "longest_run": "Our DFT code, B3LYP relaxation (12 atoms, 80 k-points, spin-polarised, 7 steps): 5.9 h on 16 vCPUs (Intel Xeon)"}, {"method": "HSE06", "program": "our DFT code", "values": {"volume": 14.83, "a": 9.879, "c": 3.158}, "minus_measured": {"volume": 0.87, "a": 0.272, "c": 0.015}, "volume_above_measured_percent": 6.3, "magnetic_order": "ferrimagnetic", "vCPU_hours": 279, "longest_run": "Our DFT code, HSE06 relaxation, unfinished (12 atoms, 80 k-points, spin-polarised): 5.0 h on 16 vCPUs (Intel Xeon)"}, {"method": "HSE06+D3", "program": "our DFT code", "caution": "Some of these results are doubtful; see the notes after them.", "values": {"volume": 14.15, "a": 9.712, "c": 3.118}, "minus_measured": {"volume": 0.19, "a": 0.105, "c": -0.025}, "volume_above_measured_percent": 1.4, "magnetic_order": "ferrimagnetic, undecided", "vCPU_hours": 181, "longest_run": "Our DFT code, HSE06+D3 relaxation (12 atoms, 80 k-points, spin-polarised, 6 steps): 3.4 h on 16 vCPUs (Intel Xeon)"}, {"method": "HSEsol", "program": "our DFT code", "values": {"volume": 14.09, "a": 9.685, "c": 3.122}, "minus_measured": {"volume": 0.13, "a": 0.078, "c": -0.021}, "volume_above_measured_percent": 0.9, "magnetic_order": "ferrimagnetic", "vCPU_hours": 387, "longest_run": "Our DFT code, HSEsol relaxation, unfinished (12 atoms, 80 k-points, spin-polarised): 5.0 h on 16 vCPUs (Intel Xeon)"}, {"method": "PBE0", "program": "our DFT code", "values": {"volume": 14.81, "a": 9.879, "c": 3.154}, "minus_measured": {"volume": 0.85, "a": 0.272, "c": 0.011}, "volume_above_measured_percent": 6.1, "magnetic_order": "antiferromagnetic", "vCPU_hours": 244, "longest_run": "Our DFT code, PBE0 relaxation (12 atoms, 80 k-points, spin-polarised, 7 steps): 4.6 h on 16 vCPUs (AMD EPYC)"}, {"method": "r²SCAN0", "program": "our DFT code", "values": {"volume": 15.13, "a": 9.969, "c": 3.165}, "minus_measured": {"volume": 1.17, "a": 0.362, "c": 0.022}, "volume_above_measured_percent": 8.4, "magnetic_order": "antiferromagnetic", "vCPU_hours": 248, "longest_run": "Our DFT code, r²SCAN0 relaxation (12 atoms, 80 k-points, spin-polarised, 7 steps): 5.7 h on 16 vCPUs (Intel Xeon)"}, {"method": "r²SCANh", "program": "our DFT code", "values": {"volume": 14.53, "a": 9.773, "c": 3.161}, "minus_measured": {"volume": 0.57, "a": 0.166, "c": 0.018}, "volume_above_measured_percent": 4.1, "magnetic_order": "antiferromagnetic", "vCPU_hours": 147, "longest_run": "Our DFT code, r²SCANh relaxation (12 atoms, 80 k-points, spin-polarised, 7 steps): 3.0 h on 16 vCPUs (Intel Xeon)"}]}, "without_a_value": [{"methods": ["SCAN in VASP"], "why": "Our set-up doesn't run it."}, {"methods": ["r²SCAN in ABINIT"], "why": "It gave no result. The electrons settled in another state when the bands were calculated."}], "notes_on_the_results": {"notes_on_several_methods": [{"methods": ["PBE+D3", "revPBE+D3", "r²SCAN+D3", "HSE06+D3"], "note": "D3's coefficients change steeply with this crystal's size, which may have given it a false cell, energy, modulus or magnetic order."}, {"methods": ["PBE+U", "B3LYP", "HSE06", "HSE06+D3", "HSEsol"], "note": "Its ground state is ferrimagnetic by opposed spins, unequal in size or number, on sites that are all alike in the starting structure."}]}}